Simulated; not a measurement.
{"formula": "BiCu3O2(SeO3)2Cl", "space_group": "Pmmn", "property": "cell", "units": {"volume": "Å³ per atom", "a": "Å", "b": "Å", "c": "Å"}, "notes": ["The measured volume is a single paper's, mostly at room temperature, and other papers' can differ from it by 1 or 2%.", "A calculated cell leaves out zero-point and thermal expansion, unless its method names them.", "The starting structure is a measured one from the Crystallography Open Database, with 30 atoms in the primitive cell.", "The ground states with a U are in r²SCAN+U+rVV10 (U = 3 eV on Cu).", "Each ground state has the lowest of a few collinear magnetic orders, which needn't be the real crystal's.", "A method without structure_from relaxed the crystal itself. Its time sums all of its runs on this crystal, with any search of magnetic orders. A method with structure_from starts from that ground state, whose runs its time leaves out, and so does one with relaxed_again_from, which then relaxes the crystal by its own method. Runs on elements and free atoms, which many crystals share, are mostly left out too. Machines differ, so like runs' times can differ severalfold. K-points are counted before symmetry."], "measured": [{"quantity": "volume", "value": 14.73, "conditions": "at an unlisted temperature", "source": "Pring et al., American Mineralogist 75, 1421, 1990; COD 9001309"}, {"quantity": "a", "value": 6.354, "conditions": "at an unlisted temperature", "source": "Pring et al., American Mineralogist 75, 1421, 1990; COD 9001309"}, {"quantity": "b", "value": 9.63, "conditions": "at an unlisted temperature", "source": "Pring et al., American Mineralogist 75, 1421, 1990; COD 9001309"}, {"quantity": "c", "value": 7.22, "conditions": "at an unlisted temperature", "source": "Pring et al., American Mineralogist 75, 1421, 1990; COD 9001309"}], "calculated": {"the local density approximation": [{"method": "LDA", "program": "dft", "values": {"volume": 14.04}, "minus_measured": {"volume": -0.69}, "volume_above_measured_percent": -4.7, "magnetic_order": "antiferromagnetic", "vCPU_hours": 7.3, "longest_run": "LDA relaxation (60 atoms, 24 k-points, spin-polarised, 10 steps): 4.8 min on 16 vCPUs (Intel Xeon)"}], "GGAs": [{"method": "BLYP", "program": "dft", "values": {"volume": 16.29}, "minus_measured": {"volume": 1.56}, "volume_above_measured_percent": 10.6, "magnetic_order": "antiferromagnetic", "vCPU_hours": 4.4, "longest_run": "BLYP relaxation (30 atoms, 80 k-points, spin-polarised, 9 steps): 4.2 min on 16 vCPUs (Intel Xeon)"}, {"method": "PBE", "program": "dft", "values": {"volume": 15.59}, "minus_measured": {"volume": 0.86}, "volume_above_measured_percent": 5.9, "magnetic_order": "antiferromagnetic", "vCPU_hours": 3.6, "longest_run": "PBE relaxation (30 atoms, 90 k-points, spin-polarised, 8 steps): 2.4 min on 16 vCPUs (Intel Xeon)"}, {"method": "PBEsol", "program": "dft", "values": {"volume": 14.69}, "minus_measured": {"volume": -0.04}, "volume_above_measured_percent": -0.2, "magnetic_order": "antiferromagnetic", "vCPU_hours": 5.3, "longest_run": "PBEsol single point with band energies (60 atoms, 48 k-points, bands at 63 k-points, spin-polarised): 3.4 min on 16 vCPUs (Intel Xeon)"}, {"method": "revPBE", "program": "dft", "values": {"volume": 16.55}, "minus_measured": {"volume": 1.82}, "volume_above_measured_percent": 12.4, "magnetic_order": "antiferromagnetic", "vCPU_hours": 5.7, "longest_run": "revPBE relaxation (30 atoms, 54 k-points, spin-polarised, 8 steps): 3.1 min on 16 vCPUs (Intel Xeon)"}, {"method": "RPBE", "program": "dft", "values": {"volume": 16.93}, "minus_measured": {"volume": 2.2}, "volume_above_measured_percent": 15.0, "magnetic_order": "antiferromagnetic", "vCPU_hours": 7.3, "longest_run": "RPBE relaxation (30 atoms, 54 k-points, spin-polarised, 8 steps): 3.5 min on 16 vCPUs (Intel Xeon)"}], "GGAs with dispersion forces": [{"method": "PBE+D3", "program": "dft", "values": {"volume": 14.9}, "minus_measured": {"volume": 0.17}, "volume_above_measured_percent": 1.2, "magnetic_order": "antiferromagnetic", "vCPU_hours": 5.0, "longest_run": "PBE+D3 single point with band energies (60 atoms, 48 k-points, bands at 64 k-points, spin-polarised): 3.8 min on 16 vCPUs (AMD EPYC)"}, {"method": "revPBE+D3", "program": "dft", "values": {"volume": 14.87}, "minus_measured": {"volume": 0.14}, "volume_above_measured_percent": 1.0, "magnetic_order": "antiferromagnetic", "vCPU_hours": 6.1, "longest_run": "revPBE+D3 single point with band energies (60 atoms, 48 k-points, bands at 28 k-points, spin-polarised): 4.1 min on 16 vCPUs (Intel Xeon)"}], "meta-GGAs": [{"method": "r²SCAN", "program": "dft", "values": {"volume": 14.81, "a": 6.323, "b": 9.664, "c": 7.272}, "minus_measured": {"volume": 0.08, "a": -0.031, "b": 0.034, "c": 0.052}, "volume_above_measured_percent": 0.6, "magnetic_order": "ferromagnetic, undecided", "vCPU_hours": 2.7, "longest_run": "r²SCAN single point (30 atoms, 24 k-points, spin-polarised): 66 s on 4 vCPUs (Intel Xeon)"}, {"method": "r²SCAN+D3", "program": "dft", "values": {"volume": 14.56, "a": 6.301, "b": 9.626, "c": 7.2}, "minus_measured": {"volume": -0.17, "a": -0.053, "b": -0.004, "c": -0.02}, "volume_above_measured_percent": -1.1, "magnetic_order": "ferromagnetic, undecided", "vCPU_hours": 3.8, "longest_run": "r²SCAN+D3 relaxation (60 atoms, 48 k-points, spin-polarised, 2 steps): 5.2 min on 16 vCPUs (Intel Xeon)"}, {"method": "r²SCAN+D4", "program": "dft", "values": {"volume": 14.59, "a": 6.303, "b": 9.631, "c": 7.211}, "minus_measured": {"volume": -0.14, "a": -0.051, "b": 0.001, "c": -0.009}, "volume_above_measured_percent": -0.9, "magnetic_order": "ferromagnetic, undecided", "vCPU_hours": 2.8, "longest_run": "r²SCAN+D4 relaxation (30 atoms, 96 k-points, spin-polarised, 5 steps): 3.0 min on 16 vCPUs (Intel Xeon)"}, {"method": "r²SCAN+rVV10", "program": "dft", "values": {"volume": 14.52, "a": 6.296, "b": 9.625, "c": 7.19}, "minus_measured": {"volume": -0.21, "a": -0.058, "b": -0.005, "c": -0.03}, "volume_above_measured_percent": -1.4, "magnetic_order": "ferromagnetic, undecided", "vCPU_hours": 2.3, "longest_run": "r²SCAN+rVV10 relaxation (30 atoms, 96 k-points, spin-polarised, 5 steps): 65 s on 16 vCPUs (Intel Xeon)"}], "functionals with a Hubbard U": [{"method": "r²SCAN+U+rVV10", "program": "dft", "values": {"volume": 14.57, "a": 6.304, "b": 9.631, "c": 7.202}, "minus_measured": {"volume": -0.16, "a": -0.05, "b": 0.001, "c": -0.018}, "volume_above_measured_percent": -1.0, "magnetic_order": "ferromagnetic, undecided", "vCPU_hours": 3.9, "longest_run": "r²SCAN+U+rVV10 search for the lowest filling of the orbitals (30 atoms, 8 k-points, spin-polarised, light settings): 3.5 min on 4 vCPUs (Intel Xeon)"}], "hybrid functionals": [{"method": "B3LYP", "program": "dft", "values": {"volume": 15.62, "a": 6.443, "b": 9.772, "c": 7.443}, "minus_measured": {"volume": 0.89, "a": 0.089, "b": 0.142, "c": 0.223}, "volume_above_measured_percent": 6.1, "magnetic_order": "ferromagnetic, undecided", "vCPU_hours": 13, "longest_run": "B3LYP single point (60 atoms, 4 k-points, spin-polarised): 8.1 min on 32 vCPUs (Intel Xeon)"}, {"method": "HSE06", "program": "dft", "values": {"volume": 15.11, "a": 6.364, "b": 9.674, "c": 7.364}, "minus_measured": {"volume": 0.38, "a": 0.01, "b": 0.044, "c": 0.144}, "volume_above_measured_percent": 2.6, "magnetic_order": "ferromagnetic, undecided", "vCPU_hours": 13, "longest_run": "HSE06 single point (60 atoms, 4 k-points, spin-polarised): 7.7 min on 32 vCPUs (AMD EPYC)"}, {"method": "HSE06+D3", "program": "dft", "values": {"volume": 14.43, "a": 6.313, "b": 9.576, "c": 7.162}, "minus_measured": {"volume": -0.3, "a": -0.041, "b": -0.054, "c": -0.058}, "volume_above_measured_percent": -2.0, "magnetic_order": "ferromagnetic, undecided", "vCPU_hours": 13, "longest_run": "HSE06+D3 single point (60 atoms, 4 k-points, spin-polarised): 8.2 min on 32 vCPUs (Intel Xeon)"}, {"method": "HSEsol", "program": "dft", "values": {"volume": 14.47, "a": 6.293, "b": 9.571, "c": 7.207}, "minus_measured": {"volume": -0.26, "a": -0.061, "b": -0.059, "c": -0.013}, "volume_above_measured_percent": -1.7, "magnetic_order": "ferromagnetic, undecided", "vCPU_hours": 52, "longest_run": "HSEsol relaxation (60 atoms, 4 k-points, spin-polarised, 8 steps): 50 min on 32 vCPUs (Intel Xeon)"}, {"method": "PBE0", "program": "dft", "values": {"volume": 15.08, "a": 6.361, "b": 9.671, "c": 7.352}, "minus_measured": {"volume": 0.35, "a": 0.007, "b": 0.041, "c": 0.132}, "volume_above_measured_percent": 2.4, "magnetic_order": "ferromagnetic, undecided", "vCPU_hours": 12, "longest_run": "PBE0 single point (60 atoms, 4 k-points, spin-polarised): 7.0 min on 32 vCPUs (AMD EPYC)"}, {"method": "r²SCAN0", "program": "dft", "values": {"volume": 14.68, "a": 6.31, "b": 9.607, "c": 7.266}, "minus_measured": {"volume": -0.05, "a": -0.044, "b": -0.023, "c": 0.046}, "volume_above_measured_percent": -0.3, "magnetic_order": "ferromagnetic, undecided", "vCPU_hours": 18, "longest_run": "r²SCAN0 single point (60 atoms, 4 k-points, spin-polarised): 15 min on 32 vCPUs (Intel Xeon)"}, {"method": "r²SCANh", "program": "dft", "values": {"volume": 14.75, "a": 6.319, "b": 9.639, "c": 7.268}, "minus_measured": {"volume": 0.02, "a": -0.035, "b": 0.009, "c": 0.048}, "volume_above_measured_percent": 0.2, "magnetic_order": "ferromagnetic, undecided", "vCPU_hours": 16, "longest_run": "r²SCANh single point (60 atoms, 4 k-points, spin-polarised): 12 min on 32 vCPUs (AMD EPYC)"}]}, "notes_on_the_results": {"notes_on_several_methods": [{"methods": ["LDA", "BLYP", "PBE", "PBEsol", "revPBE", "RPBE", "PBE+D3", "revPBE+D3"], "note": "Its relaxed structure has space group Pmn2_1."}]}}